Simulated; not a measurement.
{"formula": "ZrSiS", "space_group": "P4/nmm", "property": "cell", "units": {"volume": "Å³ per atom", "a": "Å", "c": "Å"}, "notes": ["The measured volume is a single paper's, mostly at room temperature, and other papers' can differ from it by 1 or 2%.", "A calculated cell leaves out zero-point and thermal expansion, unless its method names them.", "The starting structure is a measured one from the Crystallography Open Database, with 6 atoms in the primitive cell.", "A method without structure_from relaxed the crystal itself. Its time sums all of its runs on this crystal, with any search of magnetic orders. A method with structure_from starts from that ground state, whose runs its time leaves out, and so does one with relaxed_again_from, which then relaxes the crystal by its own method. Runs on elements and free atoms, which many crystals share, are mostly left out too. Machines differ, so like runs' times can differ severalfold. K-points are counted before symmetry."], "measured": [{"quantity": "volume", "value": 16.95, "conditions": "at an unlisted temperature", "source": "Onken et al., Zeitschrift für anorganische und allgemeine Chemie 333, 267, 1964; COD 1538429"}, {"quantity": "a", "value": 3.55, "conditions": "at an unlisted temperature", "source": "Onken et al., Zeitschrift für anorganische und allgemeine Chemie 333, 267, 1964; COD 1538429"}, {"quantity": "c", "value": 8.07, "conditions": "at an unlisted temperature", "source": "Onken et al., Zeitschrift für anorganische und allgemeine Chemie 333, 267, 1964; COD 1538429"}], "calculated": {"the local density approximation": [{"method": "LDA", "program": "our DFT code", "values": {"volume": 16.26, "a": 3.499, "c": 7.97}, "minus_measured": {"volume": -0.69, "a": -0.051, "c": -0.1}, "volume_above_measured_percent": -4.1, "vCPU_hours": 0.14, "longest_run": "Our DFT code, LDA relaxation (6 atoms, 968 k-points, 5 steps): 32 s on 4 vCPUs (Intel Xeon)"}], "GGAs": [{"method": "BLYP", "program": "our DFT code", "values": {"volume": 18.08, "a": 3.613, "c": 8.308}, "minus_measured": {"volume": 1.13, "a": 0.063, "c": 0.238}, "volume_above_measured_percent": 6.6, "vCPU_hours": 0.16, "longest_run": "Our DFT code, BLYP relaxation (6 atoms, 384 k-points, 7 steps): 39 s on 4 vCPUs (Intel Xeon)"}, {"method": "PBE", "program": "our DFT code", "values": {"volume": 17.13, "a": 3.551, "c": 8.153}, "minus_measured": {"volume": 0.18, "a": 0.001, "c": 0.083}, "volume_above_measured_percent": 1.1, "vCPU_hours": 0.13, "longest_run": "Our DFT code, PBE relaxation (6 atoms, 384 k-points, 6 steps): 31 s on 4 vCPUs (Intel Xeon)"}, {"method": "PBEsol", "program": "our DFT code", "values": {"volume": 16.57, "a": 3.517, "c": 8.037}, "minus_measured": {"volume": -0.38, "a": -0.033, "c": -0.033}, "volume_above_measured_percent": -2.2, "vCPU_hours": 0.1, "longest_run": "Our DFT code, PBEsol relaxation (6 atoms, 384 k-points, 6 steps): 16 s on 4 vCPUs (Intel Xeon)"}, {"method": "revPBE", "program": "our DFT code", "values": {"volume": 17.38, "a": 3.568, "c": 8.192}, "minus_measured": {"volume": 0.43, "a": 0.018, "c": 0.122}, "volume_above_measured_percent": 2.5, "vCPU_hours": 0.13, "longest_run": "Our DFT code, revPBE relaxation (6 atoms, 784 k-points, 5 steps): 29 s on 4 vCPUs (Intel Xeon)"}, {"method": "RPBE", "program": "our DFT code", "values": {"volume": 17.48, "a": 3.573, "c": 8.215}, "minus_measured": {"volume": 0.53, "a": 0.023, "c": 0.145}, "volume_above_measured_percent": 3.1, "vCPU_hours": 0.12, "longest_run": "Our DFT code, RPBE relaxation (6 atoms, 784 k-points, 5 steps): 29 s on 4 vCPUs (Intel Xeon)"}, {"method": "PBEsol, at 300 K with vibrations, on the crystal relaxed again in that", "program": "Our DFT code; the learned potential PET-OMAD; the learned potential PET-MAD; the learned potential PET-OMat", "relaxed_again_from": "r²SCAN", "calculation": "quasi-harmonic phonons", "notes": ["Learned potentials only chose its wavevectors and screened its stability."], "values": {"volume": 16.73}, "details": {"volume": "and 16.57 without them"}, "minus_measured": {"volume": -0.22}, "vCPU_hours": 0.92, "longest_run": "Our DFT code, PBEsol single point (12 atoms, 168 k-points): 41 s on 4 vCPUs (Intel Xeon)"}], "GGAs with dispersion forces": [{"method": "BEEF-vdW", "program": "VASP 6.6.1", "values": {"volume": 17.21, "a": 3.553, "c": 8.181}, "minus_measured": {"volume": 0.26, "a": 0.003, "c": 0.111}, "volume_above_measured_percent": 1.5}, {"method": "optB86b-vdW", "program": "VASP 6.6.1", "values": {"volume": 16.95, "a": 3.548, "c": 8.079}, "minus_measured": {"volume": 0.0, "a": -0.002, "c": 0.009}, "volume_above_measured_percent": 0.0}, {"method": "optB88-vdW", "program": "VASP 6.6.1", "values": {"volume": 17.25, "a": 3.569, "c": 8.124}, "minus_measured": {"volume": 0.3, "a": 0.019, "c": 0.054}, "volume_above_measured_percent": 1.7}, {"method": "PBE+D3", "program": "our DFT code", "values": {"volume": 16.55, "a": 3.514, "c": 8.039}, "minus_measured": {"volume": -0.4, "a": -0.036, "c": -0.031}, "volume_above_measured_percent": -2.4, "vCPU_hours": 0.11, "longest_run": "Our DFT code, PBE+D3 relaxation (6 atoms, 384 k-points, 6 steps): 30 s on 4 vCPUs (Intel Xeon)"}, {"method": "rev-vdW-DF2", "program": "VASP 6.6.1", "values": {"volume": 16.96, "a": 3.55, "c": 8.073}, "minus_measured": {"volume": 0.01, "a": 0.0, "c": 0.003}, "volume_above_measured_percent": 0.0}, {"method": "revPBE+D3", "program": "our DFT code", "values": {"volume": 16.25, "a": 3.496, "c": 7.977}, "minus_measured": {"volume": -0.7, "a": -0.054, "c": -0.093}, "volume_above_measured_percent": -4.1, "vCPU_hours": 0.15, "longest_run": "Our DFT code, revPBE+D3 relaxation (6 atoms, 968 k-points, 5 steps): 31 s on 4 vCPUs (Intel Xeon)"}, {"method": "rVV10", "program": "VASP 6.6.1", "values": {"volume": 17.53, "a": 3.579, "c": 8.212}, "minus_measured": {"volume": 0.58, "a": 0.029, "c": 0.142}, "volume_above_measured_percent": 3.4}, {"method": "vdW-DF-cx", "program": "VASP 6.6.1", "values": {"volume": 16.75, "a": 3.536, "c": 8.039}, "minus_measured": {"volume": -0.2, "a": -0.014, "c": -0.031}, "volume_above_measured_percent": -1.2}, {"method": "vdW-DF2", "program": "VASP 6.6.1", "values": {"volume": 18.46, "a": 3.639, "c": 8.364}, "minus_measured": {"volume": 1.51, "a": 0.089, "c": 0.294}, "volume_above_measured_percent": 8.9}, {"method": "vdW-DF3-opt2", "program": "VASP 6.6.1", "values": {"volume": 16.89, "a": 3.546, "c": 8.062}, "minus_measured": {"volume": -0.06, "a": -0.004, "c": -0.008}, "volume_above_measured_percent": -0.3}], "meta-GGAs": [{"method": "LAK", "program": "VASP 6.6.1", "values": {"volume": 17.58, "a": 3.573, "c": 8.263}, "minus_measured": {"volume": 0.63, "a": 0.023, "c": 0.193}, "volume_above_measured_percent": 3.7}, {"method": "MS2", "program": "VASP 6.6.1", "values": {"volume": 16.94, "a": 3.546, "c": 8.083}, "minus_measured": {"volume": -0.01, "a": -0.004, "c": 0.013}, "volume_above_measured_percent": -0.1}, {"method": "OFR2", "program": "VASP 6.6.1", "values": {"volume": 16.87, "a": 3.542, "c": 8.066}, "minus_measured": {"volume": -0.08, "a": -0.008, "c": -0.004}, "volume_above_measured_percent": -0.5}, {"method": "revTPSS", "program": "VASP 6.6.1", "values": {"volume": 16.86, "a": 3.536, "c": 8.09}, "minus_measured": {"volume": -0.09, "a": -0.014, "c": 0.02}, "volume_above_measured_percent": -0.5}, {"method": "r²SCAN", "program": "our DFT code", "values": {"volume": 17.1, "a": 3.549, "c": 8.145}, "minus_measured": {"volume": 0.15, "a": -0.001, "c": 0.075}, "volume_above_measured_percent": 0.9, "vCPU_hours": 0.13, "longest_run": "Our DFT code, r²SCAN relaxation (6 atoms, 384 k-points, 6 steps): 32 s on 4 vCPUs (Intel Xeon)"}, {"method": "r²SCAN", "program": "VASP 6.6.1", "values": {"volume": 17.1, "a": 3.553, "c": 8.129}, "minus_measured": {"volume": 0.15, "a": 0.003, "c": 0.059}, "volume_above_measured_percent": 0.9}, {"method": "r²SCAN+D3", "program": "our DFT code", "values": {"volume": 16.83, "a": 3.536, "c": 8.079}, "minus_measured": {"volume": -0.12, "a": -0.014, "c": 0.009}, "volume_above_measured_percent": -0.7, "vCPU_hours": 0.23, "longest_run": "Our DFT code, r²SCAN+D3 relaxation (6 atoms, 384 k-points, 7 steps): 30 s on 4 vCPUs (Intel Xeon)"}, {"method": "r²SCAN+D4", "program": "our DFT code", "values": {"volume": 16.96, "a": 3.541, "c": 8.113}, "minus_measured": {"volume": 0.01, "a": -0.009, "c": 0.043}, "volume_above_measured_percent": 0.0, "vCPU_hours": 0.15, "longest_run": "Our DFT code, r²SCAN+D4 relaxation (6 atoms, 384 k-points, 6 steps): 28 s on 4 vCPUs (Intel Xeon)"}, {"method": "r²SCAN+rVV10", "program": "our DFT code", "values": {"volume": 16.97, "a": 3.543, "c": 8.112}, "minus_measured": {"volume": 0.02, "a": -0.007, "c": 0.042}, "volume_above_measured_percent": 0.1, "vCPU_hours": 0.2, "longest_run": "Our DFT code, r²SCAN+rVV10 relaxation (6 atoms, 384 k-points, 6 steps): 38 s on 4 vCPUs (Intel Xeon)"}, {"method": "r²SCAN-L", "program": "VASP 6.6.1", "values": {"volume": 17.08, "a": 3.553, "c": 8.115}, "minus_measured": {"volume": 0.13, "a": 0.003, "c": 0.045}, "volume_above_measured_percent": 0.7}, {"method": "SCAN", "program": "VASP 6.6.1", "values": {"volume": 17.05, "a": 3.548, "c": 8.131}, "minus_measured": {"volume": 0.1, "a": -0.002, "c": 0.061}, "volume_above_measured_percent": 0.6}, {"method": "r²SCAN, at 300 K with vibrations", "program": "Our DFT code; the learned potential PET-OMAD; the learned potential PET-MAD; the learned potential PET-OMat", "structure_from": "r²SCAN", "calculation": "quasi-harmonic phonons", "notes": ["Learned potentials only chose its wavevectors and screened its stability."], "values": {"volume": 17.27}, "details": {"volume": "and 17.10 without them"}, "minus_measured": {"volume": 0.32}, "vCPU_hours": 1.1, "longest_run": "Our DFT code, r²SCAN single point (12 atoms, 120 k-points): 52 s on 4 vCPUs (Intel Xeon)"}], "hybrid functionals": [{"method": "B3LYP", "program": "our DFT code", "values": {"volume": 17.58, "a": 3.593, "c": 8.169}, "minus_measured": {"volume": 0.63, "a": 0.043, "c": 0.099}, "volume_above_measured_percent": 3.7, "vCPU_hours": 0.9, "longest_run": "Our DFT code, B3LYP relaxation (6 atoms, 147 k-points, 6 steps): 78 s on 16 vCPUs (AMD EPYC)"}, {"method": "HSE06", "program": "our DFT code", "values": {"volume": 16.82, "a": 3.544, "c": 8.037}, "minus_measured": {"volume": -0.13, "a": -0.006, "c": -0.033}, "volume_above_measured_percent": -0.8, "vCPU_hours": 0.89, "longest_run": "Our DFT code, HSE06 single point with band energies (6 atoms, 144 k-points, bands at 9 k-points): 1.8 min on 16 vCPUs (AMD EPYC)"}, {"method": "HSE06+D3", "program": "our DFT code", "values": {"volume": 16.14, "a": 3.497, "c": 7.919}, "minus_measured": {"volume": -0.81, "a": -0.053, "c": -0.151}, "volume_above_measured_percent": -4.8, "vCPU_hours": 0.75, "longest_run": "Our DFT code, HSE06+D3 relaxation (6 atoms, 147 k-points, 7 steps): 62 s on 16 vCPUs (AMD EPYC)"}, {"method": "HSEsol", "program": "our DFT code", "values": {"volume": 16.49, "a": 3.522, "c": 7.975}, "minus_measured": {"volume": -0.46, "a": -0.028, "c": -0.095}, "volume_above_measured_percent": -2.7, "vCPU_hours": 1.1, "longest_run": "Our DFT code, HSEsol relaxation (6 atoms, 147 k-points, 6 steps): 2.5 min on 16 vCPUs (AMD EPYC)"}, {"method": "PBE0", "program": "our DFT code", "values": {"volume": 16.81, "a": 3.544, "c": 8.033}, "minus_measured": {"volume": -0.14, "a": -0.006, "c": -0.037}, "volume_above_measured_percent": -0.8, "vCPU_hours": 0.53, "longest_run": "Our DFT code, PBE0 relaxation (6 atoms, 147 k-points, 6 steps): 47 s on 16 vCPUs (AMD EPYC)"}, {"method": "r²SCAN0", "program": "our DFT code", "values": {"volume": 16.86, "a": 3.546, "c": 8.046}, "minus_measured": {"volume": -0.09, "a": -0.004, "c": -0.024}, "volume_above_measured_percent": -0.5, "vCPU_hours": 0.5, "longest_run": "Our DFT code, r²SCAN0 relaxation (6 atoms, 147 k-points, 7 steps): 63 s on 16 vCPUs (AMD EPYC)"}, {"method": "r²SCANh", "program": "our DFT code", "values": {"volume": 16.99, "a": 3.552, "c": 8.082}, "minus_measured": {"volume": 0.04, "a": 0.002, "c": 0.012}, "volume_above_measured_percent": 0.3, "vCPU_hours": 0.36, "longest_run": "Our DFT code, r²SCANh relaxation (6 atoms, 147 k-points, 5 steps): 37 s on 16 vCPUs (AMD EPYC)"}]}, "without_a_value": [{"methods": ["AM05 in VASP"], "why": "It gave no result. The electrons did not reach self-consistency."}, {"methods": ["AFQMC on the volume, on r²SCAN in our DFT code"], "why": "Our set-up doesn't run it: As it's set up here, AFQMC walks closed shells at one k-point, so it takes only an insulator without moments, and this crystal isn't one."}]}